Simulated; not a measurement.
{"formula": "Y2Mo4O15", "space_group": "P2_1/c", "property": "cell", "units": {"volume": "Å³ per atom", "a": "Å", "b": "Å", "c": "Å", "β": "degrees"}, "notes": ["The measured volume is a single paper's, mostly at room temperature, and other papers' can differ from it by 1 or 2%.", "A calculated cell leaves out zero-point and thermal expansion, unless its method names them.", "The starting structure is a measured one from the Crystallography Open Database, with 42 atoms in the primitive cell.", "The ground states with a U are in PBE+U (U = 4.38 eV on Mo).", "The measured cell has been carried to the calculated one's setting, which needn't be its paper's.", "A method without structure_from relaxed the crystal itself. Its time sums all of its runs on this crystal, with any search of magnetic orders. A method with structure_from starts from that ground state, whose runs its time leaves out, and so does one with relaxed_again_from, which then relaxes the crystal by its own method. Runs on elements and free atoms, which many crystals share, are mostly left out too. Machines differ, so like runs' times can differ severalfold. K-points are counted before symmetry."], "caution": "Some of these results are doubtful; see the notes after them.", "measured": [{"quantity": "volume", "value": 15.79, "conditions": "at an unlisted temperature", "source": "Laufer et al., New Journal of Chemistry, 2013; COD 7054112"}, {"quantity": "a", "value": 6.819, "conditions": "at an unlisted temperature", "source": "Laufer et al., New Journal of Chemistry, 2013; COD 7054112"}, {"quantity": "b", "value": 9.591, "conditions": "at an unlisted temperature", "source": "Laufer et al., New Journal of Chemistry, 2013; COD 7054112"}, {"quantity": "c", "value": 10.53, "conditions": "at an unlisted temperature", "source": "Laufer et al., New Journal of Chemistry, 2013; COD 7054112"}, {"quantity": "β", "value": 105.59, "conditions": "at an unlisted temperature", "source": "Laufer et al., New Journal of Chemistry, 2013; COD 7054112"}], "calculated": {"the local density approximation": [{"method": "LDA", "program": "our DFT code", "values": {"volume": 15.06, "a": 6.619, "b": 9.523, "c": 10.425, "β": 105.72}, "minus_measured": {"volume": -0.73, "a": -0.2, "b": -0.068, "c": -0.105, "β": 0.13}, "volume_above_measured_percent": -4.6, "vCPU_hours": 0.38, "longest_run": "Our DFT code, LDA single point with band energies (42 atoms, 20 k-points, bands at 39 k-points): 19 s on 16 vCPUs (Intel Xeon)"}], "GGAs": [{"method": "BLYP", "program": "our DFT code", "values": {"volume": 17.57, "a": 7.213, "b": 9.735, "c": 10.846, "β": 104.3}, "minus_measured": {"volume": 1.78, "a": 0.394, "b": 0.144, "c": 0.316, "β": -1.29}, "volume_above_measured_percent": 11.3, "vCPU_hours": 0.54, "longest_run": "Our DFT code, BLYP relaxation (42 atoms, 20 k-points, 8 steps): 38 s on 16 vCPUs (Intel Xeon)"}, {"method": "PBE", "program": "VASP 6.6.1", "values": {"volume": 16.73, "a": 7.005, "b": 9.654, "c": 10.734, "β": 104.48}, "minus_measured": {"volume": 0.94, "a": 0.186, "b": 0.063, "c": 0.204, "β": -1.11}, "volume_above_measured_percent": 6.0}, {"method": "PBE", "program": "our DFT code", "values": {"volume": 16.75, "a": 7.016, "b": 9.656, "c": 10.73, "β": 104.6}, "minus_measured": {"volume": 0.96, "a": 0.197, "b": 0.065, "c": 0.2, "β": -0.99}, "volume_above_measured_percent": 6.1, "vCPU_hours": 0.43, "longest_run": "Our DFT code, PBE single point (42 atoms, 20 k-points, spin-polarised): 31 s on 16 vCPUs (Intel Xeon)"}, {"method": "PBEsol", "program": "our DFT code", "values": {"volume": 15.81, "a": 6.768, "b": 9.587, "c": 10.599, "β": 105.11}, "minus_measured": {"volume": 0.02, "a": -0.051, "b": -0.004, "c": 0.069, "β": -0.48}, "volume_above_measured_percent": 0.1, "vCPU_hours": 0.47, "longest_run": "Our DFT code, PBEsol single point (42 atoms, 60 k-points): 24 s on 16 vCPUs (Intel Xeon)"}, {"method": "PBEsol", "program": "VASP 6.6.1", "values": {"volume": 15.8, "a": 6.765, "b": 9.594, "c": 10.594, "β": 105.15}, "minus_measured": {"volume": 0.01, "a": -0.054, "b": 0.003, "c": 0.064, "β": -0.44}, "volume_above_measured_percent": 0.1}, {"method": "revPBE", "program": "our DFT code", "values": {"volume": 17.7, "a": 7.284, "b": 9.726, "c": 10.812, "β": 103.9}, "minus_measured": {"volume": 1.91, "a": 0.465, "b": 0.135, "c": 0.282, "β": -1.69}, "volume_above_measured_percent": 12.1, "vCPU_hours": 0.54, "longest_run": "Our DFT code, revPBE single point with band energies (42 atoms, 16 k-points, bands at 63 k-points): 30 s on 16 vCPUs (Intel Xeon)"}, {"method": "RPBE", "program": "our DFT code", "values": {"volume": 17.94, "a": 7.35, "b": 9.761, "c": 10.82, "β": 103.87}, "minus_measured": {"volume": 2.15, "a": 0.531, "b": 0.17, "c": 0.29, "β": -1.72}, "volume_above_measured_percent": 13.6, "vCPU_hours": 0.49, "longest_run": "Our DFT code, RPBE single point with band energies (42 atoms, 12 k-points, bands at 63 k-points): 29 s on 16 vCPUs (Intel Xeon)"}], "GGAs with dispersion forces": [{"method": "BEEF-vdW", "program": "VASP 6.6.1", "values": {"volume": 16.97, "a": 7.107, "b": 9.677, "c": 10.718, "β": 104.81}, "minus_measured": {"volume": 1.18, "a": 0.288, "b": 0.086, "c": 0.188, "β": -0.78}, "volume_above_measured_percent": 7.4}, {"method": "optB86b-vdW", "program": "VASP 6.6.1", "values": {"volume": 15.81, "a": 6.789, "b": 9.633, "c": 10.538, "β": 105.57}, "minus_measured": {"volume": 0.02, "a": -0.03, "b": 0.042, "c": 0.008, "β": -0.02}, "volume_above_measured_percent": 0.1}, {"method": "PBE+D3", "program": "our DFT code", "caution": "Some of these results are doubtful; see the notes after them.", "values": {"volume": 15.95, "a": 6.84, "b": 9.617, "c": 10.565, "β": 105.42}, "minus_measured": {"volume": 0.16, "a": 0.021, "b": 0.026, "c": 0.035, "β": -0.17}, "volume_above_measured_percent": 1.0, "vCPU_hours": 0.44, "longest_run": "Our DFT code, PBE+D3 relaxation (42 atoms, 20 k-points, 5 steps): 28 s on 16 vCPUs (Intel Xeon)"}, {"method": "rev-vdW-DF2", "program": "VASP 6.6.1", "values": {"volume": 15.93, "a": 6.81, "b": 9.64, "c": 10.575, "β": 105.5}, "minus_measured": {"volume": 0.14, "a": -0.009, "b": 0.049, "c": 0.045, "β": -0.09}, "volume_above_measured_percent": 0.8}, {"method": "revPBE+D3", "program": "our DFT code", "caution": "Some of these results are doubtful; see the notes after them.", "values": {"volume": 15.91, "a": 6.864, "b": 9.615, "c": 10.51, "β": 105.52}, "minus_measured": {"volume": 0.12, "a": 0.045, "b": 0.024, "c": -0.02, "β": -0.07}, "volume_above_measured_percent": 0.8, "vCPU_hours": 0.37, "longest_run": "Our DFT code, revPBE+D3 single point with band energies (42 atoms, 20 k-points, bands at 47 k-points): 25 s on 16 vCPUs (AMD EPYC)"}, {"method": "rVV10", "program": "VASP 6.6.1", "values": {"volume": 16.16, "a": 6.859, "b": 9.679, "c": 10.616, "β": 105.7}, "minus_measured": {"volume": 0.37, "a": 0.04, "b": 0.088, "c": 0.086, "β": 0.11}, "volume_above_measured_percent": 2.3}, {"method": "vdW-DF-cx", "program": "VASP 6.6.1", "values": {"volume": 15.79, "a": 6.774, "b": 9.622, "c": 10.552, "β": 105.29}, "minus_measured": {"volume": 0.0, "a": -0.045, "b": 0.031, "c": 0.022, "β": -0.3}, "volume_above_measured_percent": 0.0}, {"method": "vdW-DF2", "program": "VASP 6.6.1", "values": {"volume": 17.06, "a": 7.056, "b": 9.774, "c": 10.775, "β": 105.35}, "minus_measured": {"volume": 1.27, "a": 0.237, "b": 0.183, "c": 0.245, "β": -0.24}, "volume_above_measured_percent": 8.0}, {"method": "vdW-DF3-opt2", "program": "VASP 6.6.1", "values": {"volume": 15.8, "a": 6.782, "b": 9.63, "c": 10.55, "β": 105.55}, "minus_measured": {"volume": 0.01, "a": -0.037, "b": 0.039, "c": 0.02, "β": -0.04}, "volume_above_measured_percent": 0.1}], "meta-GGAs": [{"method": "LAK", "program": "VASP 6.6.1", "values": {"volume": 16.15, "a": 6.898, "b": 9.621, "c": 10.606, "β": 105.46}, "minus_measured": {"volume": 0.36, "a": 0.079, "b": 0.03, "c": 0.076, "β": -0.13}, "volume_above_measured_percent": 2.3}, {"method": "MS2", "program": "VASP 6.6.1", "values": {"volume": 15.96, "a": 6.815, "b": 9.6, "c": 10.617, "β": 105.15}, "minus_measured": {"volume": 0.17, "a": -0.004, "b": 0.009, "c": 0.087, "β": -0.44}, "volume_above_measured_percent": 1.1}, {"method": "revTPSS", "program": "VASP 6.6.1", "values": {"volume": 16.27, "a": 6.849, "b": 9.657, "c": 10.694, "β": 104.94}, "minus_measured": {"volume": 0.48, "a": 0.03, "b": 0.066, "c": 0.164, "β": -0.65}, "volume_above_measured_percent": 3.0}, {"method": "r²SCAN", "program": "our DFT code", "values": {"volume": 15.93, "a": 6.818, "b": 9.605, "c": 10.587, "β": 105.27}, "minus_measured": {"volume": 0.14, "a": -0.001, "b": 0.014, "c": 0.057, "β": -0.32}, "volume_above_measured_percent": 0.8, "vCPU_hours": 0.26, "H100_GPU_hours": 0.00088, "longest_run": "Our DFT code, r²SCAN single point (42 atoms, 60 k-points): 1.8 min on 4 vCPUs (AMD EPYC 7R13)"}, {"method": "r²SCAN", "program": "VASP 6.6.1", "values": {"volume": 15.93, "a": 6.818, "b": 9.606, "c": 10.592, "β": 105.28}, "minus_measured": {"volume": 0.14, "a": -0.001, "b": 0.015, "c": 0.062, "β": -0.31}, "volume_above_measured_percent": 0.9}, {"method": "r²SCAN", "program": "ABINIT 10.8.3", "values": {"volume": 15.91, "a": 6.817, "b": 9.608, "c": 10.579, "β": 105.32}, "minus_measured": {"volume": 0.12, "a": -0.002, "b": 0.017, "c": 0.049, "β": -0.27}, "volume_above_measured_percent": 0.7}, {"method": "r²SCAN+D3", "program": "our DFT code", "caution": "Some of these results are doubtful; see the notes after them.", "values": {"volume": 15.63, "a": 6.763, "b": 9.588, "c": 10.507, "β": 105.56}, "minus_measured": {"volume": -0.16, "a": -0.056, "b": -0.003, "c": -0.023, "β": -0.03}, "volume_above_measured_percent": -1.1, "vCPU_hours": 0.42, "longest_run": "Our DFT code, r²SCAN+D3 single point with band energies (42 atoms, 20 k-points, bands at 25 k-points): 22 s on 16 vCPUs (Intel Xeon)"}, {"method": "r²SCAN+D4", "program": "our DFT code", "values": {"volume": 15.7, "a": 6.778, "b": 9.592, "c": 10.523, "β": 105.48}, "minus_measured": {"volume": -0.09, "a": -0.041, "b": 0.001, "c": -0.007, "β": -0.11}, "volume_above_measured_percent": -0.6, "vCPU_hours": 0.45, "longest_run": "Our DFT code, r²SCAN+D4 single point with band energies (42 atoms, 20 k-points, bands at 47 k-points): 28 s on 16 vCPUs (Intel Xeon)"}, {"method": "r²SCAN+rVV10", "program": "our DFT code", "values": {"volume": 15.55, "a": 6.747, "b": 9.588, "c": 10.484, "β": 105.64}, "minus_measured": {"volume": -0.24, "a": -0.072, "b": -0.003, "c": -0.046, "β": 0.05}, "volume_above_measured_percent": -1.5, "vCPU_hours": 0.5, "longest_run": "Our DFT code, r²SCAN+rVV10 single point (42 atoms, 60 k-points): 44 s on 16 vCPUs (Intel Xeon)"}, {"method": "SCAN", "program": "VASP 6.6.1", "values": {"volume": 15.78, "a": 6.788, "b": 9.586, "c": 10.56, "β": 105.26}, "minus_measured": {"volume": -0.01, "a": -0.031, "b": -0.005, "c": 0.03, "β": -0.33}, "volume_above_measured_percent": -0.1}], "functionals with a Hubbard U": [{"method": "PBE+U", "program": "our DFT code", "values": {"volume": 16.74, "a": 7.005, "b": 9.663, "c": 10.738, "β": 104.67}, "minus_measured": {"volume": 0.95, "a": 0.186, "b": 0.072, "c": 0.208, "β": -0.92}, "volume_above_measured_percent": 6.0, "vCPU_hours": 0.43, "longest_run": "Our DFT code, PBE+U single point with band energies (42 atoms, 60 k-points, bands at 63 k-points): 25 s on 16 vCPUs (AMD EPYC)"}], "hybrid functionals": [{"method": "B3LYP", "program": "our DFT code", "values": {"volume": 16.89, "a": 7.079, "b": 9.641, "c": 10.737, "β": 104.57}, "minus_measured": {"volume": 1.1, "a": 0.26, "b": 0.05, "c": 0.207, "β": -1.02}, "volume_above_measured_percent": 6.9, "vCPU_hours": 1.6, "longest_run": "Our DFT code, r²SCAN single point (42 atoms, 60 k-points): 1.8 min on 4 vCPUs (AMD EPYC 7R13)"}, {"method": "HSE06", "program": "our DFT code", "values": {"volume": 16.22, "a": 6.919, "b": 9.575, "c": 10.637, "β": 104.8}, "minus_measured": {"volume": 0.43, "a": 0.1, "b": -0.016, "c": 0.107, "β": -0.79}, "volume_above_measured_percent": 2.7, "vCPU_hours": 1.5, "longest_run": "Our DFT code, HSE06 relaxation (42 atoms, 6 k-points, 7 steps): 2.0 min on 16 vCPUs (Intel Xeon)"}, {"method": "HSE06", "program": "VASP 6.6.1", "values": {"volume": 16.24, "a": 6.928, "b": 9.573, "c": 10.636, "β": 104.84}, "minus_measured": {"volume": 0.45, "a": 0.109, "b": -0.018, "c": 0.106, "β": -0.75}, "volume_above_measured_percent": 2.8}, {"method": "HSE06+D3", "program": "our DFT code", "caution": "Some of these results are doubtful; see the notes after them.", "values": {"volume": 15.4, "a": 6.746, "b": 9.532, "c": 10.449, "β": 105.66}, "minus_measured": {"volume": -0.39, "a": -0.073, "b": -0.059, "c": -0.081, "β": 0.07}, "volume_above_measured_percent": -2.5, "vCPU_hours": 1.3, "longest_run": "Our DFT code, HSE06+D3 relaxation (42 atoms, 6 k-points, 5 steps): 59 s on 16 vCPUs (AMD EPYC)"}, {"method": "HSEsol", "program": "our DFT code", "values": {"volume": 15.56, "a": 6.74, "b": 9.53, "c": 10.547, "β": 105.23}, "minus_measured": {"volume": -0.23, "a": -0.079, "b": -0.061, "c": 0.017, "β": -0.36}, "volume_above_measured_percent": -1.5, "vCPU_hours": 4.8, "longest_run": "Our DFT code, HSEsol relaxation (42 atoms, 6 k-points, 7 steps): 9.2 min on 16 vCPUs (AMD EPYC)"}, {"method": "PBE0", "program": "our DFT code", "values": {"volume": 16.2, "a": 6.91, "b": 9.575, "c": 10.635, "β": 104.82}, "minus_measured": {"volume": 0.41, "a": 0.091, "b": -0.016, "c": 0.105, "β": -0.77}, "volume_above_measured_percent": 2.5, "vCPU_hours": 1.8, "longest_run": "Our DFT code, PBE0 relaxation (42 atoms, 6 k-points, 7 steps): 1.9 min on 16 vCPUs (AMD EPYC)"}, {"method": "r²SCAN0", "program": "our DFT code", "values": {"volume": 15.71, "a": 6.791, "b": 9.551, "c": 10.546, "β": 105.28}, "minus_measured": {"volume": -0.08, "a": -0.028, "b": -0.04, "c": 0.016, "β": -0.31}, "volume_above_measured_percent": -0.5, "vCPU_hours": 1.3, "longest_run": "Our DFT code, r²SCAN single point (42 atoms, 60 k-points): 1.8 min on 4 vCPUs (AMD EPYC 7R13)"}, {"method": "r²SCANh", "program": "our DFT code", "values": {"volume": 15.84, "a": 6.808, "b": 9.582, "c": 10.571, "β": 105.28}, "minus_measured": {"volume": 0.05, "a": -0.011, "b": -0.009, "c": 0.041, "β": -0.31}, "volume_above_measured_percent": 0.3, "vCPU_hours": 0.94, "H100_GPU_hours": 0.00092, "longest_run": "Our DFT code, r²SCAN single point (42 atoms, 60 k-points): 1.8 min on 4 vCPUs (AMD EPYC 7R13)"}]}, "without_a_value": [{"methods": ["AM05 in VASP"], "why": "Our set-up doesn't run it."}, {"methods": ["optB88-vdW in VASP"], "why": "Our set-up doesn't run it."}, {"methods": ["r²SCAN-L in VASP"], "why": "Our set-up doesn't run it."}, {"methods": ["OFR2 in VASP"], "why": "Our set-up doesn't run it."}], "notes_on_the_results": {"notes_on_several_methods": [{"methods": ["PBE+D3", "revPBE+D3", "r²SCAN+D3", "HSE06+D3"], "note": "D3's coefficients change steeply with this crystal's size, which may have given it a false cell, energy, modulus or magnetic order."}]}}